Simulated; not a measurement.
{"formula": "Tm2ZnS4", "space_group": "Pnma", "property": "cell", "units": {"volume": "Å³ per atom", "a": "Å", "b": "Å", "c": "Å"}, "notes": ["The measured volume is a single paper's, mostly at room temperature, and other papers' can differ from it by 1 or 2%.", "A calculated cell leaves out zero-point and thermal expansion, unless its method names them.", "The starting structure is a measured one from the Crystallography Open Database, with 28 atoms in the primitive cell.", "Our PAW files hold the 4f electrons of Tm in the core, as those of a trivalent ion, so its 4f moments and levels are left out unless a method treats that shell by name.", "A method without structure_from relaxed the crystal itself. Its time sums all of its runs on this crystal, with any search of magnetic orders. A method with structure_from starts from that ground state, whose runs its time leaves out, and so does one with relaxed_again_from, which then relaxes the crystal by its own method. Runs on elements and free atoms, which many crystals share, are mostly left out too. Machines differ, so like runs' times can differ severalfold. K-points are counted before symmetry."], "measured": [{"quantity": "volume", "value": 23.21, "conditions": "at an unlisted temperature", "source": "Lemoine et al., Acta Crystallographica C, 1990; COD 9007748"}, {"quantity": "a", "value": 13.308, "conditions": "at an unlisted temperature", "source": "Lemoine et al., Acta Crystallographica C, 1990; COD 9007748"}, {"quantity": "b", "value": 7.769, "conditions": "at an unlisted temperature", "source": "Lemoine et al., Acta Crystallographica C, 1990; COD 9007748"}, {"quantity": "c", "value": 6.285, "conditions": "at an unlisted temperature", "source": "Lemoine et al., Acta Crystallographica C, 1990; COD 9007748"}], "calculated": {"the local density approximation": [{"method": "LDA", "program": "our DFT code", "values": {"volume": 21.78, "a": 13.052, "b": 7.615, "c": 6.135}, "minus_measured": {"volume": -1.43, "a": -0.256, "b": -0.154, "c": -0.15}, "volume_above_measured_percent": -6.2, "vCPU_hours": 0.33, "longest_run": "Our DFT code, LDA relaxation (28 atoms, 18 k-points, 5 steps): 1.7 min on 4 vCPUs (Intel Xeon)"}], "GGAs": [{"method": "AM05", "program": "VASP 6.6.1", "values": {"volume": 22.65, "a": 13.246, "b": 7.714, "c": 6.208}, "minus_measured": {"volume": -0.56, "a": -0.062, "b": -0.055, "c": -0.077}, "volume_above_measured_percent": -2.4}, {"method": "BLYP", "program": "our DFT code", "values": {"volume": 24.52, "a": 13.601, "b": 7.903, "c": 6.387}, "minus_measured": {"volume": 1.31, "a": 0.293, "b": 0.134, "c": 0.102}, "volume_above_measured_percent": 5.7, "vCPU_hours": 0.53, "longest_run": "Our DFT code, BLYP relaxation (28 atoms, 18 k-points, 9 steps): 67 s on 16 vCPUs (AMD EPYC)"}, {"method": "PBE", "program": "VASP 6.6.1", "values": {"volume": 23.47, "a": 13.394, "b": 7.799, "c": 6.292}, "minus_measured": {"volume": 0.26, "a": 0.086, "b": 0.03, "c": 0.007}, "volume_above_measured_percent": 1.1}, {"method": "PBE", "program": "our DFT code", "values": {"volume": 23.44, "a": 13.389, "b": 7.794, "c": 6.289}, "minus_measured": {"volume": 0.23, "a": 0.081, "b": 0.025, "c": 0.004}, "volume_above_measured_percent": 1.0, "vCPU_hours": 0.45, "longest_run": "Our DFT code, PBE single point (28 atoms, 18 k-points, spin-polarised): 60 s on 4 vCPUs (Intel Xeon)"}, {"method": "PBEsol", "program": "our DFT code", "values": {"volume": 22.47, "a": 13.189, "b": 7.691, "c": 6.202}, "minus_measured": {"volume": -0.74, "a": -0.119, "b": -0.078, "c": -0.083}, "volume_above_measured_percent": -3.2, "vCPU_hours": 0.4, "longest_run": "Our DFT code, PBEsol single point (28 atoms, 18 k-points, spin-polarised): 65 s on 4 vCPUs (Intel Xeon)"}, {"method": "PBEsol", "program": "VASP 6.6.1", "values": {"volume": 22.49, "a": 13.197, "b": 7.693, "c": 6.203}, "minus_measured": {"volume": -0.72, "a": -0.111, "b": -0.076, "c": -0.082}, "volume_above_measured_percent": -3.1}, {"method": "revPBE", "program": "our DFT code", "values": {"volume": 24.01, "a": 13.504, "b": 7.857, "c": 6.337}, "minus_measured": {"volume": 0.8, "a": 0.196, "b": 0.088, "c": 0.052}, "volume_above_measured_percent": 3.5, "vCPU_hours": 0.59, "longest_run": "Our DFT code, revPBE single point (28 atoms, 18 k-points, spin-polarised): 66 s on 4 vCPUs (Intel Xeon)"}, {"method": "RPBE", "program": "our DFT code", "values": {"volume": 24.23, "a": 13.547, "b": 7.88, "c": 6.355}, "minus_measured": {"volume": 1.02, "a": 0.239, "b": 0.111, "c": 0.07}, "volume_above_measured_percent": 4.4, "vCPU_hours": 0.45, "longest_run": "Our DFT code, RPBE single point (28 atoms, 18 k-points, spin-polarised): 66 s on 4 vCPUs (Intel Xeon)"}], "GGAs with dispersion forces": [{"method": "BEEF-vdW", "program": "VASP 6.6.1", "values": {"volume": 23.65, "a": 13.424, "b": 7.806, "c": 6.32}, "minus_measured": {"volume": 0.44, "a": 0.116, "b": 0.037, "c": 0.035}, "volume_above_measured_percent": 1.9}, {"method": "optB86b-vdW", "program": "VASP 6.6.1", "values": {"volume": 22.92, "a": 13.271, "b": 7.727, "c": 6.257}, "minus_measured": {"volume": -0.29, "a": -0.037, "b": -0.042, "c": -0.028}, "volume_above_measured_percent": -1.2}, {"method": "optB88-vdW", "program": "VASP 6.6.1", "values": {"volume": 23.22, "a": 13.33, "b": 7.755, "c": 6.288}, "minus_measured": {"volume": 0.01, "a": 0.022, "b": -0.014, "c": 0.003}, "volume_above_measured_percent": 0.0}, {"method": "PBE+D3", "program": "our DFT code", "values": {"volume": 22.67, "a": 13.217, "b": 7.705, "c": 6.234}, "minus_measured": {"volume": -0.54, "a": -0.091, "b": -0.064, "c": -0.051}, "volume_above_measured_percent": -2.3, "vCPU_hours": 0.43, "longest_run": "Our DFT code, PBE+D3 single point (28 atoms, 18 k-points, spin-polarised): 63 s on 4 vCPUs (Intel Xeon)"}, {"method": "rev-vdW-DF2", "program": "VASP 6.6.1", "values": {"volume": 22.96, "a": 13.28, "b": 7.732, "c": 6.262}, "minus_measured": {"volume": -0.25, "a": -0.028, "b": -0.037, "c": -0.023}, "volume_above_measured_percent": -1.0}, {"method": "revPBE+D3", "program": "our DFT code", "values": {"volume": 22.46, "a": 13.154, "b": 7.675, "c": 6.228}, "minus_measured": {"volume": -0.75, "a": -0.154, "b": -0.094, "c": -0.057}, "volume_above_measured_percent": -3.2, "vCPU_hours": 0.48, "longest_run": "Our DFT code, revPBE+D3 single point (28 atoms, 18 k-points, spin-polarised): 66 s on 4 vCPUs (Intel Xeon)"}, {"method": "rVV10", "program": "VASP 6.6.1", "values": {"volume": 23.62, "a": 13.404, "b": 7.805, "c": 6.322}, "minus_measured": {"volume": 0.41, "a": 0.096, "b": 0.036, "c": 0.037}, "volume_above_measured_percent": 1.8}, {"method": "vdW-DF-cx", "program": "VASP 6.6.1", "values": {"volume": 22.66, "a": 13.219, "b": 7.703, "c": 6.232}, "minus_measured": {"volume": -0.55, "a": -0.089, "b": -0.066, "c": -0.053}, "volume_above_measured_percent": -2.3}, {"method": "vdW-DF2", "program": "VASP 6.6.1", "values": {"volume": 24.8, "a": 13.628, "b": 7.922, "c": 6.431}, "minus_measured": {"volume": 1.59, "a": 0.32, "b": 0.153, "c": 0.146}, "volume_above_measured_percent": 6.8}, {"method": "vdW-DF3-opt2", "program": "VASP 6.6.1", "values": {"volume": 22.83, "a": 13.253, "b": 7.718, "c": 6.251}, "minus_measured": {"volume": -0.38, "a": -0.055, "b": -0.051, "c": -0.034}, "volume_above_measured_percent": -1.6}], "meta-GGAs": [{"method": "LAK", "program": "VASP 6.6.1", "values": {"volume": 23.64, "a": 13.417, "b": 7.809, "c": 6.318}, "minus_measured": {"volume": 0.43, "a": 0.109, "b": 0.04, "c": 0.033}, "volume_above_measured_percent": 1.9}, {"method": "MS2", "program": "VASP 6.6.1", "values": {"volume": 22.85, "a": 13.289, "b": 7.724, "c": 6.234}, "minus_measured": {"volume": -0.36, "a": -0.019, "b": -0.045, "c": -0.051}, "volume_above_measured_percent": -1.5}, {"method": "OFR2", "program": "VASP 6.6.1", "values": {"volume": 22.55, "a": 13.215, "b": 7.69, "c": 6.213}, "minus_measured": {"volume": -0.66, "a": -0.093, "b": -0.079, "c": -0.072}, "volume_above_measured_percent": -2.8}, {"method": "revTPSS", "program": "VASP 6.6.1", "values": {"volume": 23.12, "a": 13.324, "b": 7.759, "c": 6.261}, "minus_measured": {"volume": -0.09, "a": 0.016, "b": -0.01, "c": -0.024}, "volume_above_measured_percent": -0.4}, {"method": "r²SCAN", "program": "our DFT code", "values": {"volume": 23.03, "a": 13.311, "b": 7.748, "c": 6.253}, "minus_measured": {"volume": -0.18, "a": 0.003, "b": -0.021, "c": -0.032}, "volume_above_measured_percent": -0.8, "vCPU_hours": 0.2, "longest_run": "Our DFT code, r²SCAN single point (28 atoms, 18 k-points, spin-polarised): 29 s on 4 vCPUs (AMD EPYC)"}, {"method": "r²SCAN", "program": "VASP 6.6.1", "values": {"volume": 23.03, "a": 13.309, "b": 7.743, "c": 6.256}, "minus_measured": {"volume": -0.18, "a": 0.001, "b": -0.026, "c": -0.029}, "volume_above_measured_percent": -0.8}, {"method": "r²SCAN+D3", "program": "our DFT code", "values": {"volume": 22.71, "a": 13.236, "b": 7.71, "c": 6.231}, "minus_measured": {"volume": -0.5, "a": -0.072, "b": -0.059, "c": -0.054}, "volume_above_measured_percent": -2.1, "vCPU_hours": 0.31, "longest_run": "Our DFT code, r²SCAN+D3 single point (28 atoms, 18 k-points, spin-polarised): 54 s on 4 vCPUs (Intel Xeon)"}, {"method": "r²SCAN+D4", "program": "our DFT code", "values": {"volume": 22.82, "a": 13.261, "b": 7.723, "c": 6.24}, "minus_measured": {"volume": -0.39, "a": -0.047, "b": -0.046, "c": -0.045}, "volume_above_measured_percent": -1.7, "vCPU_hours": 0.28, "longest_run": "Our DFT code, r²SCAN+D4 single point (28 atoms, 18 k-points, spin-polarised): 45 s on 4 vCPUs (Intel Xeon)"}, {"method": "r²SCAN+rVV10", "program": "our DFT code", "values": {"volume": 22.75, "a": 13.243, "b": 7.714, "c": 6.236}, "minus_measured": {"volume": -0.46, "a": -0.065, "b": -0.055, "c": -0.049}, "volume_above_measured_percent": -2.0, "vCPU_hours": 0.37, "longest_run": "Our DFT code, r²SCAN+rVV10 relaxation (28 atoms, 18 k-points, 4 steps): 24 s on 16 vCPUs (AMD EPYC)"}, {"method": "SCAN", "program": "VASP 6.6.1", "values": {"volume": 22.79, "a": 13.267, "b": 7.715, "c": 6.236}, "minus_measured": {"volume": -0.42, "a": -0.041, "b": -0.054, "c": -0.049}, "volume_above_measured_percent": -1.8}], "hybrid functionals": [{"method": "B3LYP", "program": "our DFT code", "values": {"volume": 24.02, "a": 13.501, "b": 7.849, "c": 6.347}, "minus_measured": {"volume": 0.81, "a": 0.193, "b": 0.08, "c": 0.062}, "volume_above_measured_percent": 3.5, "vCPU_hours": 4.4, "longest_run": "Our DFT code, B3LYP relaxation (28 atoms, 8 k-points, 7 steps): 11 min on 16 vCPUs (AMD EPYC)"}, {"method": "HSE06", "program": "our DFT code", "values": {"volume": 23.19, "a": 13.33, "b": 7.762, "c": 6.275}, "minus_measured": {"volume": -0.02, "a": 0.022, "b": -0.007, "c": -0.01}, "volume_above_measured_percent": -0.1, "vCPU_hours": 3.0, "longest_run": "Our DFT code, HSE06 relaxation (28 atoms, 8 k-points, 5 steps): 8.2 min on 16 vCPUs (AMD EPYC)"}, {"method": "HSE06+D3", "program": "our DFT code", "values": {"volume": 22.3, "a": 13.13, "b": 7.657, "c": 6.211}, "minus_measured": {"volume": -0.91, "a": -0.178, "b": -0.112, "c": -0.074}, "volume_above_measured_percent": -3.9, "vCPU_hours": 4.1, "longest_run": "Our DFT code, HSE06+D3 relaxation (28 atoms, 8 k-points, 6 steps): 10 min on 16 vCPUs (AMD EPYC)"}, {"method": "HSEsol", "program": "our DFT code", "values": {"volume": 22.52, "a": 13.195, "b": 7.69, "c": 6.215}, "minus_measured": {"volume": -0.69, "a": -0.113, "b": -0.079, "c": -0.07}, "volume_above_measured_percent": -3.0, "vCPU_hours": 3.5, "longest_run": "Our DFT code, HSEsol relaxation (28 atoms, 8 k-points, 6 steps): 8.7 min on 16 vCPUs (Intel Xeon)"}, {"method": "PBE0", "program": "our DFT code", "values": {"volume": 23.16, "a": 13.325, "b": 7.759, "c": 6.272}, "minus_measured": {"volume": -0.05, "a": 0.017, "b": -0.01, "c": -0.013}, "volume_above_measured_percent": -0.2, "vCPU_hours": 4.4, "longest_run": "Our DFT code, PBE0 relaxation (28 atoms, 8 k-points, 5 steps): 12 min on 16 vCPUs (Intel Xeon)"}, {"method": "r²SCAN0", "program": "our DFT code", "values": {"volume": 22.96, "a": 13.285, "b": 7.733, "c": 6.256}, "minus_measured": {"volume": -0.25, "a": -0.023, "b": -0.036, "c": -0.029}, "volume_above_measured_percent": -1.1, "vCPU_hours": 3.0, "longest_run": "Our DFT code, r²SCAN0 relaxation (28 atoms, 8 k-points, 4 steps): 7.0 min on 16 vCPUs (Intel Xeon)"}, {"method": "r²SCANh", "program": "our DFT code", "values": {"volume": 22.99, "a": 13.296, "b": 7.739, "c": 6.255}, "minus_measured": {"volume": -0.22, "a": -0.012, "b": -0.03, "c": -0.03}, "volume_above_measured_percent": -1.0, "vCPU_hours": 2.4, "longest_run": "Our DFT code, r²SCANh relaxation (28 atoms, 8 k-points, 4 steps): 4.9 min on 16 vCPUs (Intel Xeon)"}]}, "without_a_value": [{"methods": ["HSE06 in VASP"], "why": "Our set-up doesn't run it."}, {"methods": ["r²SCAN in ABINIT"], "why": "Our set-up doesn't run it."}, {"methods": ["r²SCAN-L in VASP"], "why": "Our set-up doesn't run it."}]}